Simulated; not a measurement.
{"formula": "CeC2", "space_group": "I4/mmm", "property": "cell", "units": {"volume": "Å³ per atom", "a": "Å", "c": "Å"}, "notes": ["The measured volume is a single paper's, mostly at room temperature, and other papers' can differ from it by 1 or 2%.", "A calculated cell leaves out zero-point and thermal expansion, unless its method names them.", "The starting structure is a measured one from the Crystallography Open Database, with 3 atoms in the primitive cell.", "Each ground state has the lowest of a few collinear magnetic orders, which needn't be the real crystal's.", "A method without structure_from relaxed the crystal itself. Its time sums all of its runs on this crystal, with any search of magnetic orders. A method with structure_from starts from that ground state, whose runs its time leaves out, and so does one with relaxed_again_from, which then relaxes the crystal by its own method. Runs on elements and free atoms, which many crystals share, are mostly left out too. Machines differ, so like runs' times can differ severalfold. K-points are counted before symmetry."], "measured": [{"quantity": "volume", "value": 16.21, "conditions": "at an unlisted temperature", "source": "Atoji, Journal of Chemical Physics 46, 1891, 1967; COD 1528322"}, {"quantity": "a", "value": 3.875, "conditions": "at an unlisted temperature", "source": "Atoji, Journal of Chemical Physics 46, 1891, 1967; COD 1528322"}, {"quantity": "c", "value": 6.477, "conditions": "at an unlisted temperature", "source": "Atoji, Journal of Chemical Physics 46, 1891, 1967; COD 1528322"}], "calculated": {"learned potentials": [{"method": "MACE-MPA-0 (a learned potential that was trained on PBE), at its own relaxed structure and not DFT's", "program": "UPET 0.3.1; MACE 0.3.16; ASE 3.30", "calculation": "a look by learned potentials", "values": {"volume": 14.91}, "minus_measured": {"volume": -1.3}, "vCPU_hours": 0.29, "longest_run": "The learned potentials MACE-MPA-0, PET-OMat and PET-OMATPES, relaxation in each (44 atoms): 70 s on 4 vCPUs (AMD EPYC)", "time_is_shared_with": ["PET-OMATPES", "PET-OMat"]}, {"method": "PET-OMat (a learned potential that was trained on PBE), at its own relaxed structure and not DFT's", "program": "UPET 0.3.1; MACE 0.3.16; ASE 3.30", "calculation": "a look by learned potentials", "values": {"volume": 14.9}, "minus_measured": {"volume": -1.31}, "vCPU_hours": 0.29, "longest_run": "The learned potentials MACE-MPA-0, PET-OMat and PET-OMATPES, relaxation in each (44 atoms): 70 s on 4 vCPUs (AMD EPYC)", "time_is_shared_with": ["PET-OMATPES", "MACE-MPA-0"]}, {"method": "PET-OMATPES (a learned potential that was trained on r²SCAN), at its own relaxed structure and not DFT's", "program": "UPET 0.3.1; MACE 0.3.16; ASE 3.30", "calculation": "a look by learned potentials", "values": {"volume": 15.65}, "minus_measured": {"volume": -0.56}, "vCPU_hours": 0.29, "longest_run": "The learned potentials MACE-MPA-0, PET-OMat and PET-OMATPES, relaxation in each (44 atoms): 70 s on 4 vCPUs (AMD EPYC)", "time_is_shared_with": ["PET-OMat", "MACE-MPA-0"]}], "the local density approximation": [{"method": "LDA", "program": "our DFT code", "values": {"volume": 14.03, "a": 3.679, "c": 6.219}, "minus_measured": {"volume": -2.18, "a": -0.196, "c": -0.258}, "volume_above_measured_percent": -13.5, "magnetic_order": "none", "vCPU_hours": 0.19, "longest_run": "Our DFT code, LDA relaxation (3 atoms, 5,488 k-points, 4 steps): 42 s on 4 vCPUs (Intel Xeon)"}], "GGAs": [{"method": "AM05", "program": "VASP 6.6.1", "values": {"volume": 14.33, "a": 3.708, "c": 6.254}, "minus_measured": {"volume": -1.88, "a": -0.167, "c": -0.223}, "volume_above_measured_percent": -11.6, "magnetic_order": "none"}, {"method": "BLYP", "program": "our DFT code", "values": {"volume": 16.17, "a": 3.883, "c": 6.433}, "minus_measured": {"volume": -0.04, "a": 0.008, "c": -0.044}, "volume_above_measured_percent": -0.2, "magnetic_order": "antiferromagnetic, undecided", "vCPU_hours": 0.79, "longest_run": "Our DFT code, BLYP single point (6 atoms, 2,304 k-points, spin-polarised): 70 s on 4 vCPUs (Intel Xeon)"}, {"method": "PBE", "program": "VASP 6.6.1", "values": {"volume": 14.98, "a": 3.773, "c": 6.315}, "minus_measured": {"volume": -1.23, "a": -0.102, "c": -0.162}, "volume_above_measured_percent": -7.6, "magnetic_order": "none"}, {"method": "PBE", "program": "our DFT code", "values": {"volume": 14.97, "a": 3.771, "c": 6.314}, "minus_measured": {"volume": -1.24, "a": -0.104, "c": -0.163}, "volume_above_measured_percent": -7.7, "magnetic_order": "none", "vCPU_hours": 0.19, "longest_run": "Our DFT code, PBE relaxation (3 atoms, 4,800 k-points, 4 steps): 35 s on 4 vCPUs (Intel Xeon)"}, {"method": "PBEsol", "program": "our DFT code", "values": {"volume": 14.31, "a": 3.706, "c": 6.252}, "minus_measured": {"volume": -1.9, "a": -0.169, "c": -0.225}, "volume_above_measured_percent": -11.7, "magnetic_order": "none", "vCPU_hours": 0.17, "longest_run": "Our DFT code, PBEsol single point (6 atoms, 500 k-points, spin-polarised, light settings): 39 s on 4 vCPUs (Intel Xeon)"}, {"method": "PBEsol", "program": "VASP 6.6.1", "values": {"volume": 14.33, "a": 3.707, "c": 6.254}, "minus_measured": {"volume": -1.88, "a": -0.168, "c": -0.223}, "volume_above_measured_percent": -11.6, "magnetic_order": "none"}, {"method": "revPBE", "program": "our DFT code", "values": {"volume": 15.26, "a": 3.8, "c": 6.341}, "minus_measured": {"volume": -0.95, "a": -0.075, "c": -0.136}, "volume_above_measured_percent": -5.8, "magnetic_order": "none, undecided", "vCPU_hours": 0.48, "longest_run": "Our DFT code, revPBE single point (6 atoms, 2,400 k-points, spin-polarised): 58 s on 4 vCPUs (Intel Xeon)"}, {"method": "RPBE", "program": "our DFT code", "values": {"volume": 15.38, "a": 3.812, "c": 6.352}, "minus_measured": {"volume": -0.83, "a": -0.063, "c": -0.125}, "volume_above_measured_percent": -5.1, "magnetic_order": "none, undecided", "vCPU_hours": 0.62, "longest_run": "Our DFT code, RPBE single point (6 atoms, 2,400 k-points, spin-polarised): 51 s on 4 vCPUs (Intel Xeon)"}], "GGAs with dispersion forces": [{"method": "BEEF-vdW", "program": "VASP 6.6.1", "values": {"volume": 15.79, "a": 3.838, "c": 6.434}, "minus_measured": {"volume": -0.42, "a": -0.037, "c": -0.043}, "volume_above_measured_percent": -2.6, "magnetic_order": "antiferromagnetic"}, {"method": "optB86b-vdW", "program": "VASP 6.6.1", "values": {"volume": 14.72, "a": 3.743, "c": 6.304}, "minus_measured": {"volume": -1.49, "a": -0.132, "c": -0.173}, "volume_above_measured_percent": -9.2, "magnetic_order": "none"}, {"method": "optB88-vdW", "program": "VASP 6.6.1", "values": {"volume": 15.07, "a": 3.778, "c": 6.334}, "minus_measured": {"volume": -1.14, "a": -0.097, "c": -0.143}, "volume_above_measured_percent": -7.0, "magnetic_order": "none, undecided"}, {"method": "PBE+D3", "program": "our DFT code", "values": {"volume": 14.54, "a": 3.73, "c": 6.271}, "minus_measured": {"volume": -1.67, "a": -0.145, "c": -0.206}, "volume_above_measured_percent": -10.3, "magnetic_order": "none", "vCPU_hours": 0.21, "longest_run": "Our DFT code, PBE+D3 single point (6 atoms, 500 k-points, spin-polarised, light settings): 48 s on 4 vCPUs (Intel Xeon)"}, {"method": "rev-vdW-DF2", "program": "VASP 6.6.1", "values": {"volume": 14.76, "a": 3.747, "c": 6.306}, "minus_measured": {"volume": -1.45, "a": -0.128, "c": -0.171}, "volume_above_measured_percent": -9.0, "magnetic_order": "none"}, {"method": "revPBE+D3", "program": "our DFT code", "values": {"volume": 14.44, "a": 3.72, "c": 6.26}, "minus_measured": {"volume": -1.77, "a": -0.155, "c": -0.217}, "volume_above_measured_percent": -10.9, "magnetic_order": "none", "vCPU_hours": 0.19, "longest_run": "Our DFT code, revPBE+D3 single point (6 atoms, 500 k-points, spin-polarised, light settings): 49 s on 4 vCPUs (Intel Xeon)"}, {"method": "rVV10", "program": "VASP 6.6.1", "values": {"volume": 15.44, "a": 3.814, "c": 6.37}, "minus_measured": {"volume": -0.77, "a": -0.061, "c": -0.107}, "volume_above_measured_percent": -4.7, "magnetic_order": "none"}, {"method": "vdW-DF-cx", "program": "VASP 6.6.1", "values": {"volume": 14.5, "a": 3.721, "c": 6.283}, "minus_measured": {"volume": -1.71, "a": -0.154, "c": -0.194}, "volume_above_measured_percent": -10.6, "magnetic_order": "none"}, {"method": "vdW-DF2", "program": "VASP 6.6.1", "values": {"volume": 17.0, "a": 3.947, "c": 6.547}, "minus_measured": {"volume": 0.79, "a": 0.072, "c": 0.07}, "volume_above_measured_percent": 4.9, "magnetic_order": "antiferromagnetic, undecided"}, {"method": "vdW-DF3-opt2", "program": "VASP 6.6.1", "values": {"volume": 14.68, "a": 3.74, "c": 6.299}, "minus_measured": {"volume": -1.53, "a": -0.135, "c": -0.178}, "volume_above_measured_percent": -9.4, "magnetic_order": "none"}], "meta-GGAs": [{"method": "LAK", "program": "VASP 6.6.1", "values": {"volume": 16.69, "a": 3.922, "c": 6.509}, "minus_measured": {"volume": 0.48, "a": 0.047, "c": 0.032}, "volume_above_measured_percent": 3.0, "magnetic_order": "antiferromagnetic, undecided"}, {"method": "MS2", "program": "VASP 6.6.1", "notes": ["In our tests on magnetic metals, MS2's runs in VASP on one structure settled in states up to 0.17 eV per atom apart."], "values": {"volume": 15.29, "a": 3.792, "c": 6.379}, "minus_measured": {"volume": -0.92, "a": -0.083, "c": -0.098}, "volume_above_measured_percent": -5.7, "magnetic_order": "antiferromagnetic"}, {"method": "OFR2", "program": "VASP 6.6.1", "values": {"volume": 14.57, "a": 3.732, "c": 6.274}, "minus_measured": {"volume": -1.64, "a": -0.143, "c": -0.203}, "volume_above_measured_percent": -10.1, "magnetic_order": "none"}, {"method": "revTPSS", "program": "VASP 6.6.1", "values": {"volume": 14.69, "a": 3.735, "c": 6.319}, "minus_measured": {"volume": -1.52, "a": -0.14, "c": -0.158}, "volume_above_measured_percent": -9.4, "magnetic_order": "none"}, {"method": "r²SCAN", "program": "our DFT code", "values": {"volume": 15.49, "a": 3.812, "c": 6.394}, "minus_measured": {"volume": -0.72, "a": -0.063, "c": -0.083}, "volume_above_measured_percent": -4.5, "magnetic_order": "antiferromagnetic", "vCPU_hours": 2.0, "longest_run": "Our DFT code, r²SCAN single point (12 atoms, 216 k-points, spin-polarised, light settings): 2.0 min on 4 vCPUs (Intel Xeon)"}, {"method": "r²SCAN", "program": "VASP 6.6.1", "values": {"volume": 15.65, "a": 3.829, "c": 6.405}, "minus_measured": {"volume": -0.56, "a": -0.046, "c": -0.072}, "volume_above_measured_percent": -3.4, "magnetic_order": "antiferromagnetic, undecided"}, {"method": "r²SCAN+D3", "program": "our DFT code", "values": {"volume": 15.24, "a": 3.789, "c": 6.367}, "minus_measured": {"volume": -0.97, "a": -0.086, "c": -0.11}, "volume_above_measured_percent": -6.0, "magnetic_order": "antiferromagnetic", "vCPU_hours": 1.5, "longest_run": "Our DFT code, r²SCAN+D3 single point (12 atoms, 216 k-points, spin-polarised, light settings): 5.2 min on 4 vCPUs (Intel Xeon)"}, {"method": "r²SCAN+D4", "program": "our DFT code", "values": {"volume": 15.32, "a": 3.797, "c": 6.375}, "minus_measured": {"volume": -0.89, "a": -0.078, "c": -0.102}, "volume_above_measured_percent": -5.5, "magnetic_order": "antiferromagnetic", "vCPU_hours": 1.2, "longest_run": "Our DFT code, r²SCAN+D4 single point (12 atoms, 216 k-points, spin-polarised, light settings): 3.7 min on 4 vCPUs (Intel Xeon)"}, {"method": "r²SCAN+rVV10", "program": "our DFT code", "values": {"volume": 15.23, "a": 3.788, "c": 6.368}, "minus_measured": {"volume": -0.98, "a": -0.087, "c": -0.109}, "volume_above_measured_percent": -6.0, "magnetic_order": "antiferromagnetic", "vCPU_hours": 2.0, "longest_run": "Our DFT code, r²SCAN+rVV10 single point (12 atoms, 200 k-points, spin-polarised, light settings): 2.4 min on 4 vCPUs (Intel Xeon)"}, {"method": "r²SCAN-L", "program": "VASP 6.6.1", "values": {"volume": 15.7, "a": 3.836, "c": 6.402}, "minus_measured": {"volume": -0.51, "a": -0.039, "c": -0.075}, "volume_above_measured_percent": -3.2, "magnetic_order": "antiferromagnetic"}, {"method": "SCAN", "program": "VASP 6.6.1", "values": {"volume": 15.18, "a": 3.787, "c": 6.352}, "minus_measured": {"volume": -1.03, "a": -0.088, "c": -0.125}, "volume_above_measured_percent": -6.3, "magnetic_order": "antiferromagnetic"}], "hybrid functionals": [{"method": "B3LYP", "program": "our DFT code", "values": {"volume": 16.88, "a": 3.944, "c": 6.512}, "minus_measured": {"volume": 0.67, "a": 0.069, "c": 0.035}, "volume_above_measured_percent": 4.2, "magnetic_order": "antiferromagnetic, undecided", "vCPU_hours": 6.7, "longest_run": "Our DFT code, B3LYP relaxation (6 atoms, 256 k-points, spin-polarised, 5 steps): 7.9 min on 16 vCPUs (Intel Xeon)"}, {"method": "HSE06", "program": "our DFT code", "values": {"volume": 16.19, "a": 3.876, "c": 6.465}, "minus_measured": {"volume": -0.02, "a": 0.001, "c": -0.012}, "volume_above_measured_percent": -0.1, "magnetic_order": "antiferromagnetic, undecided", "vCPU_hours": 6.2, "longest_run": "Our DFT code, HSE06 relaxation (6 atoms, 256 k-points, spin-polarised, 5 steps): 6.5 min on 16 vCPUs (AMD EPYC)"}, {"method": "HSE06+D3", "program": "our DFT code", "values": {"volume": 15.6, "a": 3.82, "c": 6.417}, "minus_measured": {"volume": -0.61, "a": -0.055, "c": -0.06}, "volume_above_measured_percent": -3.7, "magnetic_order": "antiferromagnetic, undecided", "vCPU_hours": 5.7, "longest_run": "Our DFT code, HSE06+D3 relaxation (6 atoms, 256 k-points, spin-polarised, 5 steps): 5.6 min on 16 vCPUs (Intel Xeon)"}, {"method": "HSEsol", "program": "our DFT code", "values": {"volume": 15.74, "a": 3.832, "c": 6.432}, "minus_measured": {"volume": -0.47, "a": -0.043, "c": -0.045}, "volume_above_measured_percent": -2.9, "magnetic_order": "antiferromagnetic, undecided", "vCPU_hours": 4.4, "longest_run": "Our DFT code, HSEsol relaxation (6 atoms, 256 k-points, spin-polarised, 5 steps): 3.0 min on 16 vCPUs (AMD EPYC)"}, {"method": "PBE0", "program": "our DFT code", "values": {"volume": 16.18, "a": 3.874, "c": 6.469}, "minus_measured": {"volume": -0.03, "a": -0.001, "c": -0.008}, "volume_above_measured_percent": -0.2, "magnetic_order": "antiferromagnetic, undecided", "vCPU_hours": 6.1, "longest_run": "Our DFT code, PBE0 relaxation (6 atoms, 256 k-points, spin-polarised, 6 steps): 4.5 min on 16 vCPUs (AMD EPYC)"}, {"method": "r²SCAN0", "program": "our DFT code", "values": {"volume": 16.32, "a": 3.892, "c": 6.466}, "minus_measured": {"volume": 0.11, "a": 0.017, "c": -0.011}, "volume_above_measured_percent": 0.7, "magnetic_order": "antiferromagnetic, undecided", "vCPU_hours": 6.0, "longest_run": "Our DFT code, r²SCAN0 relaxation (6 atoms, 256 k-points, spin-polarised, 5 steps): 4.8 min on 16 vCPUs (AMD EPYC)"}, {"method": "r²SCANh", "program": "our DFT code", "values": {"volume": 16.2, "a": 3.876, "c": 6.47}, "minus_measured": {"volume": -0.01, "a": 0.001, "c": -0.007}, "volume_above_measured_percent": -0.1, "magnetic_order": "antiferromagnetic, undecided", "vCPU_hours": 4.9, "longest_run": "Our DFT code, r²SCANh relaxation (6 atoms, 256 k-points, spin-polarised, 6 steps): 4.8 min on 16 vCPUs (Intel Xeon)"}]}, "without_a_value": [{"methods": ["r²SCAN in ABINIT"], "why": "Our set-up doesn't run it."}]}